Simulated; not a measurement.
{"formula": "Cu", "space_group": "Fm-3m", "property": "thermal expansion", "units": {"linear thermal expansion": "10⁻⁶/K"}, "notes": ["The starting structure is a measured one from the Crystallography Open Database, with 1 atom in the primitive cell.", "A method without structure_from relaxed the crystal itself. Its time sums all of its runs on this crystal, with any search of magnetic orders. A method with structure_from starts from that ground state, whose runs its time leaves out, and so does one with relaxed_again_from, which then relaxes the crystal by its own method. Runs on elements and free atoms, which many crystals share, are mostly left out too. Machines differ, so like runs' times can differ severalfold. K-points are counted before symmetry."], "notes_on_several_methods": [{"methods": "all", "note": "This first-order formula was chosen here over the full quasi-harmonic one because it matched measured expansions better, and this crystal may have been among those compared."}], "measured": [{"quantity": "linear thermal expansion", "value": 16.7, "conditions": "at 293 K, from a compilation of the literature", "source": "assessed by Corruccini and Gniewek, NBS Monograph 29, 1961"}, {"quantity": "Grüneisen parameter", "value": 2.02, "conditions": "at room temperature, from the thermodynamic definition", "source": "quoted by Graf et al., arXiv:cond-mat/0307750, 2003"}], "calculated": {"learned potentials": [{"method": "PET-MAD, quasi-harmonic to first order, on a structure that the potential relaxed and DFT didn't, at 300 K", "program": "the learned potential PET-MAD", "relaxed_again_from": "r²SCAN", "calculation": "quasi-harmonic phonons in a learned potential", "values": {"linear thermal expansion": 20.0, "Grüneisen parameter": 2.29}, "minus_measured": {"linear thermal expansion": 3.3, "Grüneisen parameter": 0.27}, "vCPU_hours": 0.059, "longest_run": "The learned potential PET-MAD, relaxation, and quasi-harmonic phonons in supercells (1-atom unit cell): 41 s on 4 vCPUs (AMD EPYC)"}, {"method": "PET-OMAD, quasi-harmonic to first order, on a structure that the potential relaxed and DFT didn't, at 300 K", "program": "the learned potential PET-OMAD", "relaxed_again_from": "r²SCAN", "calculation": "quasi-harmonic phonons in a learned potential", "values": {"linear thermal expansion": 16.3, "Grüneisen parameter": 2.1}, "minus_measured": {"linear thermal expansion": -0.4, "Grüneisen parameter": 0.08}, "vCPU_hours": 0.043, "longest_run": "The learned potential PET-OMAD, relaxation, and quasi-harmonic phonons in supercells (1-atom unit cell): 27 s on 4 vCPUs (AMD EPYC)"}, {"method": "PET-OMat, quasi-harmonic to first order, on a structure that the potential relaxed and DFT didn't, at 300 K", "program": "the learned potential PET-OMat", "relaxed_again_from": "r²SCAN", "calculation": "quasi-harmonic phonons in a learned potential", "values": {"linear thermal expansion": 17.0, "Grüneisen parameter": 2.13}, "minus_measured": {"linear thermal expansion": 0.3, "Grüneisen parameter": 0.11}, "vCPU_hours": 0.042, "longest_run": "The learned potential PET-OMat, relaxation, and quasi-harmonic phonons in supercells (1-atom unit cell): 26 s on 4 vCPUs (AMD EPYC)"}], "GGAs": [{"method": "PBEsol, quasi-harmonic to first order, at 300 K, on the crystal relaxed again in that", "program": "The DFT code; the learned potential PET-OMAD; the learned potential PET-MAD; the learned potential PET-OMat", "relaxed_again_from": "r²SCAN", "calculation": "quasi-harmonic phonons", "notes": ["Learned potentials only chose its wavevectors and screened its stability."], "values": {"linear thermal expansion": 14.2, "Grüneisen parameter": 2.03}, "minus_measured": {"linear thermal expansion": -2.5, "Grüneisen parameter": 0.01}, "vCPU_hours": 0.26, "longest_run": "PBEsol single point (6 atoms, 468 k-points): 15 s on 4 vCPUs (AMD EPYC)", "notes_on_the_results": {"notes": ["In our test the first-order coefficient in plain PBEsol was 12% too low for Ti, and 14% for Cu."]}}], "meta-GGAs": [{"method": "r²SCAN, quasi-harmonic to first order, at 300 K", "program": "The DFT code; the learned potential PET-OMAD; the learned potential PET-MAD; the learned potential PET-OMat", "structure_from": "r²SCAN", "calculation": "quasi-harmonic phonons", "notes": ["Learned potentials only chose its wavevectors and screened its stability.", "In our test the first-order coefficient in plain r²SCAN was 15% too low for Ti, and 11% for Cu."], "values": {"linear thermal expansion": 14.7, "Grüneisen parameter": 2.05}, "minus_measured": {"linear thermal expansion": -2.0, "Grüneisen parameter": 0.03}, "vCPU_hours": 0.47, "longest_run": "r²SCAN single point (6 atoms, 468 k-points): 42 s on 4 vCPUs (AMD EPYC)"}]}}